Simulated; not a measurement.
{"formula": "KBr", "space_group": "Fm-3m", "property": "formation and cohesive energy", "units": {"formation energy": "eV per atom", "cohesive energy": "eV per atom"}, "notes": ["A measured enthalpy of formation is usually for about 298 K, and from the elements in their standard states. It includes zero-point motion and the heat that the compound and its elements take up from 0 K, which a calculated formation energy leaves out.", "The measured volume is a single paper's, mostly at room temperature, and other papers' can differ from it by 1 or 2%.", "The starting structure is a measured one from the Crystallography Open Database, with 2 atoms in the primitive cell.", "A method without structure_from relaxed the crystal itself. Its time sums all of its runs on this crystal, with any search of magnetic orders. A method with structure_from starts from that ground state, whose runs its time leaves out, and so does one with relaxed_again_from, which then relaxes the crystal by its own method. Runs on elements and free atoms, which many crystals share, are mostly left out too. Machines differ, so like runs' times can differ severalfold. K-points are counted before symmetry."], "measured": [{"quantity": "enthalpy of formation", "value": -2.041, "conditions": "taken here to be of the form with space group Fm-3m", "source": "quoted on the web site chemlab.truman.edu", "remark": "Measured enthalpies take bromine as liquid, and the calculation as solid."}, {"quantity": "cohesive energy", "value": 3.08, "conditions": "as an enthalpy, which we made from the first enthalpy of formation above and the elements' measured enthalpies of atomisation at 298 K", "source": "for the elements, Cox et al., CODATA Key Values for Thermodynamics, 1989", "remark": "Vibrations, and the free atoms' spin–orbit coupling, usually put such a value below the cohesive energy that is calculated without them, most of all with light or with heavy elements."}], "calculated": {"the local density approximation": [{"method": "LDA", "program": "our DFT code", "notes": ["Its PAW files were made for PBE, and in tests two programs' LDA formation energies typically differed by 0.01 eV per atom, and by 0.02 in oxides."], "values": {"formation energy": -1.773}, "minus_measured": {"formation energy": 0.268}, "volume_above_measured_percent": -10.0, "vCPU_hours": 0.0067, "longest_run": "Our DFT code, LDA relaxation (2 atoms, 5×5×5 k-mesh, 5 steps): 2 s on 4 vCPUs (Intel Xeon)"}], "GGAs": [{"method": "AM05", "program": "VASP 6.6.1", "values": {"formation energy": -1.727}, "minus_measured": {"formation energy": 0.314}, "volume_above_measured_percent": 3.0}, {"method": "BLYP", "program": "our DFT code", "values": {"formation energy": -1.867}, "minus_measured": {"formation energy": 0.174}, "volume_above_measured_percent": 10.1, "vCPU_hours": 0.0078, "longest_run": "Our DFT code, BLYP relaxation (2 atoms, 5×5×5 k-mesh, 6 steps): 2 s on 4 vCPUs (Intel Xeon)"}, {"method": "PBE", "program": "VASP 6.6.1", "values": {"formation energy": -1.77}, "minus_measured": {"formation energy": 0.271}, "volume_above_measured_percent": 4.7}, {"method": "PBE", "program": "our DFT code", "values": {"formation energy": -1.77}, "minus_measured": {"formation energy": 0.271}, "volume_above_measured_percent": 4.9, "vCPU_hours": 0.0089, "longest_run": "Our DFT code, PBE single point (2 atoms, 5×5×5 k-mesh, spin-polarised): 2 s on 4 vCPUs (AMD EPYC)"}, {"method": "PBEsol", "program": "our DFT code", "values": {"formation energy": -1.742}, "minus_measured": {"formation energy": 0.299}, "volume_above_measured_percent": -2.2, "vCPU_hours": 0.0078, "longest_run": "Our DFT code, PBEsol relaxation (2 atoms, 5×5×5 k-mesh, 5 steps): 2 s on 4 vCPUs (Intel Xeon)"}, {"method": "PBEsol", "program": "VASP 6.6.1", "values": {"formation energy": -1.743}, "minus_measured": {"formation energy": 0.298}, "volume_above_measured_percent": -2.4}, {"method": "revPBE", "program": "our DFT code", "values": {"formation energy": -1.759}, "minus_measured": {"formation energy": 0.282}, "volume_above_measured_percent": 13.9, "vCPU_hours": 0.0078, "longest_run": "Our DFT code, revPBE relaxation (2 atoms, 5×5×5 k-mesh, 6 steps): 2 s on 4 vCPUs (Intel Xeon)"}, {"method": "RPBE", "program": "our DFT code", "values": {"formation energy": -1.761}, "minus_measured": {"formation energy": 0.28}, "volume_above_measured_percent": 15.5, "vCPU_hours": 0.0078, "longest_run": "Our DFT code, RPBE relaxation (2 atoms, 5×5×5 k-mesh, 5 steps): 2 s on 4 vCPUs (Intel Xeon)"}], "GGAs with dispersion forces": [{"method": "BEEF-vdW", "program": "VASP 6.6.1", "values": {"formation energy": -1.851}, "minus_measured": {"formation energy": 0.19}, "volume_above_measured_percent": 7.8}, {"method": "optB86b-vdW", "program": "VASP 6.6.1", "values": {"formation energy": -1.823}, "minus_measured": {"formation energy": 0.218}, "volume_above_measured_percent": -1.8}, {"method": "optB88-vdW", "program": "VASP 6.6.1", "values": {"formation energy": -1.872}, "minus_measured": {"formation energy": 0.169}, "volume_above_measured_percent": -1.9}, {"method": "PBE+D3", "program": "our DFT code", "values": {"formation energy": -1.812}, "minus_measured": {"formation energy": 0.229}, "volume_above_measured_percent": -1.6, "vCPU_hours": 0.0089, "longest_run": "Our DFT code, PBE+D3 relaxation (2 atoms, 5×5×5 k-mesh, 5 steps): 2 s on 4 vCPUs (Intel Xeon)"}, {"method": "rev-vdW-DF2", "program": "VASP 6.6.1", "values": {"formation energy": -1.81}, "minus_measured": {"formation energy": 0.231}, "volume_above_measured_percent": -1.4}, {"method": "revPBE+D3", "program": "our DFT code", "values": {"formation energy": -1.838}, "minus_measured": {"formation energy": 0.203}, "volume_above_measured_percent": 0.6, "vCPU_hours": 0.0089, "longest_run": "Our DFT code, revPBE+D3 relaxation (2 atoms, 5×5×5 k-mesh, 4 steps): 2 s on 4 vCPUs (Intel Xeon)"}, {"method": "rVV10", "program": "VASP 6.6.1", "values": {"formation energy": -1.804}, "minus_measured": {"formation energy": 0.237}, "volume_above_measured_percent": -2.1}, {"method": "vdW-DF-cx", "program": "VASP 6.6.1", "values": {"formation energy": -1.798}, "minus_measured": {"formation energy": 0.243}, "volume_above_measured_percent": 0.0}, {"method": "vdW-DF2", "program": "VASP 6.6.1", "values": {"formation energy": -1.919}, "minus_measured": {"formation energy": 0.122}, "volume_above_measured_percent": 3.7}, {"method": "vdW-DF3-opt2", "program": "VASP 6.6.1", "values": {"formation energy": -1.805}, "minus_measured": {"formation energy": 0.236}, "volume_above_measured_percent": -3.0}], "meta-GGAs": [{"method": "LAK", "program": "VASP 6.6.1", "values": {"formation energy": -1.995}, "minus_measured": {"formation energy": 0.046}, "volume_above_measured_percent": -2.4}, {"method": "MS2", "program": "VASP 6.6.1", "values": {"formation energy": -1.85}, "minus_measured": {"formation energy": 0.191}, "volume_above_measured_percent": 0.1}, {"method": "revTPSS", "program": "VASP 6.6.1", "notes": ["In our tests this functional took one or more elements, which it isn't run on, to energies that seem too low by over 0.1 eV per atom. A compound could do the same."], "values": {"formation energy": -1.832}, "minus_measured": {"formation energy": 0.209}, "volume_above_measured_percent": 3.7}, {"method": "r²SCAN", "program": "our DFT code", "values": {"formation energy": -1.988, "cohesive energy": 3.08}, "minus_measured": {"formation energy": 0.053, "cohesive energy": 0.0}, "volume_above_measured_percent": 0.4, "vCPU_hours": 0.0078, "longest_run": "Our DFT code, r²SCAN relaxation (2 atoms, 5×5×5 k-mesh, 4 steps): 2 s on 4 vCPUs (AMD EPYC 9R45)"}, {"method": "r²SCAN", "program": "VASP 6.6.1", "values": {"formation energy": -1.991, "cohesive energy": 3.08}, "minus_measured": {"formation energy": 0.05, "cohesive energy": 0.0}, "volume_above_measured_percent": 0.1}, {"method": "r²SCAN", "program": "ABINIT 10.8.3", "values": {"formation energy": -1.987}, "minus_measured": {"formation energy": 0.054}, "volume_above_measured_percent": 0.7}, {"method": "r²SCAN+D3", "program": "our DFT code", "values": {"formation energy": -2.009}, "minus_measured": {"formation energy": 0.032}, "volume_above_measured_percent": -2.4, "vCPU_hours": 0.017, "longest_run": "Our DFT code, r²SCAN+D3 relaxation (2 atoms, 8×8×8 k-mesh, 2 steps): 7 s on 4 vCPUs (Intel Xeon)"}, {"method": "r²SCAN+D4", "program": "our DFT code", "values": {"formation energy": -1.979}, "minus_measured": {"formation energy": 0.062}, "volume_above_measured_percent": -0.9, "vCPU_hours": 0.011, "longest_run": "Our DFT code, r²SCAN+D4 relaxation (2 atoms, 5×5×5 k-mesh, 4 steps): 3 s on 4 vCPUs (Intel Xeon)"}, {"method": "r²SCAN+rVV10", "program": "our DFT code", "values": {"formation energy": -1.98, "cohesive energy": 3.18}, "minus_measured": {"formation energy": 0.061, "cohesive energy": 0.1}, "volume_above_measured_percent": -2.7, "vCPU_hours": 0.019, "longest_run": "Our DFT code, r²SCAN+rVV10 relaxation (2 atoms, 5×5×5 k-mesh, 5 steps): 7 s on 4 vCPUs (Intel Xeon)"}, {"method": "r²SCAN-L", "program": "VASP 6.6.1", "notes": ["In our tests this functional took one or more elements, which it isn't run on, to energies that seem too low by over 0.1 eV per atom. A compound could do the same."], "values": {"formation energy": -1.914}, "minus_measured": {"formation energy": 0.127}, "volume_above_measured_percent": -1.6}, {"method": "SCAN", "program": "VASP 6.6.1", "values": {"formation energy": -1.974}, "minus_measured": {"formation energy": 0.067}, "volume_above_measured_percent": -1.6}], "hybrid functionals": [{"method": "B3LYP", "program": "our DFT code", "values": {"formation energy": -1.99}, "minus_measured": {"formation energy": 0.051}, "volume_above_measured_percent": 6.6, "vCPU_hours": 0.2, "longest_run": "Our DFT code, B3LYP relaxation (2 atoms, 4×4×4 k-mesh, 5 steps): 30 s on 16 vCPUs (Intel Xeon)"}, {"method": "HSE06", "program": "our DFT code", "values": {"formation energy": -1.894}, "minus_measured": {"formation energy": 0.147}, "volume_above_measured_percent": 3.0, "vCPU_hours": 0.058, "longest_run": "Our DFT code, HSE06 relaxation (2 atoms, 4×4×4 k-mesh, 4 steps): 6 s on 16 vCPUs (Intel Xeon)"}, {"method": "HSE06", "program": "VASP 6.6.1", "values": {"formation energy": -1.898}, "minus_measured": {"formation energy": 0.143}, "volume_above_measured_percent": 2.2}, {"method": "HSE06+D3", "program": "our DFT code", "values": {"formation energy": -1.97}, "minus_measured": {"formation energy": 0.071}, "volume_above_measured_percent": -5.2, "vCPU_hours": 0.13, "longest_run": "Our DFT code, HSE06+D3 relaxation (2 atoms, 4×4×4 k-mesh, 4 steps): 15 s on 16 vCPUs (Intel Xeon)"}, {"method": "HSEsol", "program": "our DFT code", "values": {"formation energy": -1.89}, "minus_measured": {"formation energy": 0.151}, "volume_above_measured_percent": -2.3, "vCPU_hours": 0.11, "longest_run": "Our DFT code, HSEsol single point (2 atoms, 4×4×4 k-mesh): 17 s on 16 vCPUs (Intel Xeon)"}, {"method": "PBE0", "program": "our DFT code", "values": {"formation energy": -1.908}, "minus_measured": {"formation energy": 0.133}, "volume_above_measured_percent": 2.8, "vCPU_hours": 0.093, "longest_run": "Our DFT code, PBE0 relaxation (2 atoms, 4×4×4 k-mesh, 4 steps): 14 s on 16 vCPUs (Intel Xeon)"}, {"method": "r²SCAN0", "program": "our DFT code", "values": {"formation energy": -2.046}, "minus_measured": {"formation energy": -0.005}, "volume_above_measured_percent": -0.1, "vCPU_hours": 0.073, "longest_run": "Our DFT code, r²SCAN0 relaxation (2 atoms, 4×4×4 k-mesh, 4 steps): 8 s on 16 vCPUs (Intel Xeon)"}, {"method": "r²SCANh", "program": "our DFT code", "values": {"formation energy": -2.014}, "minus_measured": {"formation energy": 0.027}, "volume_above_measured_percent": 0.4, "vCPU_hours": 0.086, "longest_run": "Our DFT code, r²SCANh relaxation (2 atoms, 4×4×4 k-mesh, 2 steps): 11 s on 16 vCPUs (Intel Xeon)"}]}, "without_a_value": [{"methods": ["OFR2 in VASP"], "why": "Our set-up doesn't run it."}]}